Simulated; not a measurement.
{"formula": "MnF2", "space_group": "P4_2/mnm", "property": "magnetic order and moments", "units": {"spin moment of Mn": "μB"}, "notes": ["A real order can be non-collinear, or repeat over a longer distance than any of the few arrangements that are calculated.", "An ordered moment that is measured by neutrons includes the orbital part, and in an antiferromagnet is lowered by zero-point fluctuations of the spins, while a calculated one is the spin within a sphere.", "An atom's calculated moment is the spin within a sphere whose radius is about 0.4 of its shortest bond. That isn't what is measured: in an ionic crystal it leaves out part of the ion's spin, a tenth in one test. So no difference from a measured moment is worked out.", "A calculated order is given here only by its sort, so an antiferromagnetic one may have another pattern than the measured one.", "The measured volume is a single paper's, mostly at room temperature, and other papers' can differ from it by 1 or 2%.", "A ground state's magnetic order is among collinear orders.", "A ground state's spin moment of Mn is of the spin within an atomic sphere.", "A hybrid's magnetic order is among a few collinear orders from r²SCAN's search.", "The starting structure is a measured one from the Crystallography Open Database, with 6 atoms in the primitive cell.", "The ground states with a U are in r²SCAN+U (U = 1.7 eV on Mn) and PBE+U (U = 3.9 eV on Mn).", "Each ground state has the lowest of a few collinear magnetic orders, which needn't be the real crystal's.", "A method without structure_from relaxed the crystal itself. Its time sums all of its runs on this crystal, with any search of magnetic orders. A method with structure_from starts from that ground state, whose runs its time leaves out, and so does one with relaxed_again_from, which then relaxes the crystal by its own method. Runs on elements and free atoms, which many crystals share, are mostly left out too. Machines differ, so like runs' times can differ severalfold. K-points are counted before symmetry."], "caution": "Some of these results are doubtful; see the notes after them.", "measured": [{"quantity": "magnetic order", "value": "antiferromagnetic", "conditions": "at 4.3 K, by neutron diffraction, on a single crystal", "source": "Ohhara et al., Journal of Applied Crystallography, 2016"}, {"quantity": "ordered moment of Mn", "value": 5.04, "conditions": "the spin part alone, by magnetic x-ray diffraction", "source": "quoted by Strempfer et al., Physical Review B, 2004"}], "calculated": {"the local density approximation": [{"method": "LDA", "program": "our DFT code", "values": {"magnetic order": "antiferromagnetic", "spin moment of Mn": 4.01}, "volume_above_measured_percent": -7.1, "vCPU_hours": 0.24, "longest_run": "Our DFT code, LDA single point (24 atoms, 36 k-points, spin-polarised, light settings): 28 s on 4 vCPUs (Intel Xeon)"}], "GGAs": [{"method": "AM05", "program": "VASP 6.6.1", "values": {"magnetic order": "antiferromagnetic", "spin moment of Mn": 4.14}, "volume_above_measured_percent": -0.2}, {"method": "BLYP", "program": "our DFT code", "values": {"magnetic order": "antiferromagnetic", "spin moment of Mn": 4.18}, "volume_above_measured_percent": 5.2, "vCPU_hours": 0.15, "longest_run": "Our DFT code, BLYP relaxation (6 atoms, 175 k-points, spin-polarised, 6 steps): 21 s on 4 vCPUs (Intel Xeon)"}, {"method": "PBE", "program": "VASP 6.6.1", "values": {"magnetic order": "antiferromagnetic", "spin moment of Mn": 4.18}, "volume_above_measured_percent": 3.2}, {"method": "PBE", "program": "our DFT code", "values": {"magnetic order": "antiferromagnetic", "spin moment of Mn": 4.17}, "volume_above_measured_percent": 2.9, "vCPU_hours": 0.32, "longest_run": "Our DFT code, PBE relaxation (6 atoms, 175 k-points, spin-polarised, 6 steps): 47 s on 4 vCPUs (Intel Xeon)"}, {"method": "PBEsol", "program": "our DFT code", "values": {"magnetic order": "antiferromagnetic", "spin moment of Mn": 4.1}, "volume_above_measured_percent": -2.0, "vCPU_hours": 0.17, "longest_run": "Our DFT code, PBEsol single point (12 atoms, 80 k-points, spin-polarised, light settings): 18 s on 4 vCPUs (Intel Xeon)"}, {"method": "PBEsol", "program": "VASP 6.6.1", "values": {"magnetic order": "antiferromagnetic", "spin moment of Mn": 4.11}, "volume_above_measured_percent": -1.8}, {"method": "revPBE", "program": "our DFT code", "values": {"magnetic order": "antiferromagnetic", "spin moment of Mn": 4.22}, "volume_above_measured_percent": 6.9, "vCPU_hours": 0.23, "longest_run": "Our DFT code, revPBE relaxation (6 atoms, 432 k-points, spin-polarised, 6 steps): 73 s on 4 vCPUs (Intel Xeon)"}, {"method": "RPBE", "program": "our DFT code", "values": {"magnetic order": "antiferromagnetic", "spin moment of Mn": 4.24}, "volume_above_measured_percent": 8.2, "vCPU_hours": 0.19, "longest_run": "Our DFT code, RPBE relaxation (6 atoms, 432 k-points, spin-polarised, 6 steps): 60 s on 4 vCPUs (Intel Xeon)"}], "GGAs with dispersion forces": [{"method": "BEEF-vdW", "program": "VASP 6.6.1", "values": {"magnetic order": "antiferromagnetic", "spin moment of Mn": 4.24}, "volume_above_measured_percent": 6.2}, {"method": "optB86b-vdW", "program": "VASP 6.6.1", "values": {"magnetic order": "antiferromagnetic", "spin moment of Mn": 4.14}, "volume_above_measured_percent": 0.1}, {"method": "optB88-vdW", "program": "VASP 6.6.1", "values": {"magnetic order": "antiferromagnetic", "spin moment of Mn": 4.14}, "volume_above_measured_percent": 0.6}, {"method": "PBE+D3", "program": "our DFT code", "caution": "Some of these results are doubtful; see the notes after them.", "values": {"magnetic order": "antiferromagnetic", "spin moment of Mn": 4.14}, "volume_above_measured_percent": 0.7, "vCPU_hours": 0.44, "longest_run": "Our DFT code, PBE+D3 relaxation (6 atoms, 175 k-points, spin-polarised, 6 steps): 48 s on 4 vCPUs (Intel Xeon)"}, {"method": "rev-vdW-DF2", "program": "VASP 6.6.1", "values": {"magnetic order": "antiferromagnetic", "spin moment of Mn": 4.14}, "volume_above_measured_percent": 0.4}, {"method": "revPBE+D3", "program": "our DFT code", "caution": "Some of these results are doubtful; see the notes after them.", "values": {"magnetic order": "antiferromagnetic", "spin moment of Mn": 4.17}, "volume_above_measured_percent": 2.3, "vCPU_hours": 0.14, "longest_run": "Our DFT code, revPBE+D3 single point with band energies (6 atoms, 448 k-points, bands at 127 k-points, spin-polarised): 18 s on 4 vCPUs (Intel Xeon)"}, {"method": "rVV10", "program": "VASP 6.6.1", "values": {"magnetic order": "antiferromagnetic", "spin moment of Mn": 4.12}, "volume_above_measured_percent": 1.4}, {"method": "vdW-DF-cx", "program": "VASP 6.6.1", "values": {"magnetic order": "antiferromagnetic", "spin moment of Mn": 4.14}, "volume_above_measured_percent": 0.0}, {"method": "vdW-DF2", "program": "VASP 6.6.1", "values": {"magnetic order": "antiferromagnetic", "spin moment of Mn": 4.18}, "volume_above_measured_percent": 5.8}, {"method": "vdW-DF3-opt2", "program": "VASP 6.6.1", "values": {"magnetic order": "antiferromagnetic", "spin moment of Mn": 4.13}, "volume_above_measured_percent": -0.3}], "meta-GGAs": [{"method": "LAK", "program": "VASP 6.6.1", "values": {"magnetic order": "antiferromagnetic", "spin moment of Mn": 4.24}, "volume_above_measured_percent": 0.3}, {"method": "MS2", "program": "VASP 6.6.1", "values": {"magnetic order": "antiferromagnetic", "spin moment of Mn": 4.2}, "volume_above_measured_percent": 0.3}, {"method": "OFR2", "program": "VASP 6.6.1", "values": {"magnetic order": "antiferromagnetic", "spin moment of Mn": 4.13}, "volume_above_measured_percent": -2.4}, {"method": "revTPSS", "program": "VASP 6.6.1", "values": {"magnetic order": "antiferromagnetic", "spin moment of Mn": 4.18}, "volume_above_measured_percent": 0.9}, {"method": "r²SCAN", "program": "our DFT code", "values": {"magnetic order": "antiferromagnetic", "spin moment of Mn": 4.22}, "volume_above_measured_percent": -0.8, "vCPU_hours": 0.34, "longest_run": "Our DFT code, r²SCAN single point (6 atoms, 448 k-points, spin-polarised): 36 s on 4 vCPUs (Intel Xeon)"}, {"method": "r²SCAN", "program": "VASP 6.6.1", "values": {"magnetic order": "antiferromagnetic", "spin moment of Mn": 4.22}, "volume_above_measured_percent": -0.7}, {"method": "r²SCAN", "program": "ABINIT 10.8.3", "values": {"magnetic order": "antiferromagnetic", "spin moment of Mn": 4.22}, "volume_above_measured_percent": -0.4}, {"method": "r²SCAN+D3", "program": "our DFT code", "caution": "Some of these results are doubtful; see the notes after them.", "values": {"magnetic order": "antiferromagnetic", "spin moment of Mn": 4.21}, "volume_above_measured_percent": -1.7, "vCPU_hours": 0.34, "longest_run": "Our DFT code, r²SCAN+D3 single point with band energies (6 atoms, 504 k-points, bands at 37 k-points, spin-polarised): 33 s on 4 vCPUs (Intel Xeon)"}, {"method": "r²SCAN+D4", "program": "our DFT code", "values": {"magnetic order": "antiferromagnetic", "spin moment of Mn": 4.21}, "volume_above_measured_percent": -1.4, "vCPU_hours": 0.3, "longest_run": "Our DFT code, r²SCAN+D4 single point (6 atoms, 504 k-points, spin-polarised): 22 s on 4 vCPUs (Intel Xeon)"}, {"method": "r²SCAN+rVV10", "program": "our DFT code", "values": {"magnetic order": "antiferromagnetic", "spin moment of Mn": 4.2}, "volume_above_measured_percent": -1.9, "vCPU_hours": 0.38, "longest_run": "Our DFT code, r²SCAN+rVV10 relaxation (6 atoms, 175 k-points, spin-polarised, 8 steps): 36 s on 4 vCPUs (Intel Xeon)"}, {"method": "SCAN", "program": "VASP 6.6.1", "values": {"magnetic order": "antiferromagnetic", "spin moment of Mn": 4.21}, "volume_above_measured_percent": -1.7}], "functionals with a Hubbard U": [{"method": "PBE+U", "program": "our DFT code", "values": {"magnetic order": "antiferromagnetic", "spin moment of Mn": 4.28}, "volume_above_measured_percent": 6.3, "vCPU_hours": 0.32, "longest_run": "Our DFT code, PBE+U relaxation (6 atoms, 175 k-points, spin-polarised, 5 steps): 46 s on 4 vCPUs (Intel Xeon)"}, {"method": "r²SCAN+U", "program": "our DFT code", "values": {"magnetic order": "antiferromagnetic", "spin moment of Mn": 4.26}, "volume_above_measured_percent": 0.8, "vCPU_hours": 0.51, "longest_run": "Our DFT code, r²SCAN+U relaxation (6 atoms, 175 k-points, spin-polarised, 6 steps): 79 s on 4 vCPUs (Intel Xeon)"}, {"method": "PBEsol with its own U and V", "program": "our DFT code", "structure_from": "r²SCAN+U", "calculation": "linear response for U and V", "magnetic_order_of_its_ground_state": "antiferromagnetic", "values": {"spin moment of Mn": 4.23}, "vCPU_hours": 0.14, "longest_run": "Our DFT code, PBEsol+U+V self-consistent Hubbard parameters by DFPT with ground states and bands (6 atoms, 32 k-points, 8-point q-mesh, spin-polarised): 2.1 min on 4 vCPUs (Intel Xeon)"}, {"method": "r²SCAN with its own U and V", "program": "our DFT code", "structure_from": "r²SCAN+U", "calculation": "linear response for U and V in r²SCAN", "magnetic_order_of_its_ground_state": "antiferromagnetic", "values": {"spin moment of Mn": 4.28}, "vCPU_hours": 3.0, "longest_run": "Our DFT code, r²SCAN+U+V self-consistent Hubbard parameters by finite-difference linear response in the cell and a supercell, with ground states and bands (48 atoms, 4 k-points, spin-polarised): 11 min on 16 vCPUs (Intel Xeon)"}], "hybrid functionals": [{"method": "B3LYP", "program": "our DFT code", "values": {"magnetic order": "antiferromagnetic", "spin moment of Mn": 4.27}, "volume_above_measured_percent": 2.8, "vCPU_hours": 2.9, "longest_run": "Our DFT code, B3LYP relaxation (6 atoms, 64 k-points, spin-polarised, 5 steps): 4.6 min on 16 vCPUs (Intel Xeon)"}, {"method": "HSE06", "program": "our DFT code", "values": {"magnetic order": "antiferromagnetic", "spin moment of Mn": 4.28}, "volume_above_measured_percent": 1.1, "vCPU_hours": 2.6, "longest_run": "Our DFT code, HSE06 relaxation (6 atoms, 64 k-points, spin-polarised, 5 steps): 3.5 min on 16 vCPUs (Intel Xeon)"}, {"method": "HSE06+D3", "program": "our DFT code", "caution": "Some of these results are doubtful; see the notes after them.", "values": {"magnetic order": "antiferromagnetic", "spin moment of Mn": 4.25}, "volume_above_measured_percent": -1.2, "vCPU_hours": 1.4, "longest_run": "Our DFT code, HSE06+D3 relaxation (6 atoms, 64 k-points, spin-polarised, 4 steps): 70 s on 16 vCPUs (Intel Xeon)"}, {"method": "HSEsol", "program": "our DFT code", "values": {"magnetic order": "antiferromagnetic", "spin moment of Mn": 4.23}, "volume_above_measured_percent": -2.4, "vCPU_hours": 1.6, "longest_run": "Our DFT code, r²SCAN single point with band energies (6 atoms, 504 k-points, bands at 141 k-points, spin-polarised): 70 s on 4 vCPUs (Intel Xeon)"}, {"method": "PBE0", "program": "our DFT code", "values": {"magnetic order": "antiferromagnetic", "spin moment of Mn": 4.27}, "volume_above_measured_percent": 1.0, "vCPU_hours": 2.8, "longest_run": "Our DFT code, PBE0 relaxation (6 atoms, 64 k-points, spin-polarised, 5 steps): 5.2 min on 16 vCPUs (Intel Xeon)"}, {"method": "r²SCAN0", "program": "our DFT code", "values": {"magnetic order": "antiferromagnetic", "spin moment of Mn": 4.28}, "volume_above_measured_percent": -1.4, "vCPU_hours": 2.5, "longest_run": "Our DFT code, r²SCAN0 relaxation (6 atoms, 64 k-points, spin-polarised, 4 steps): 5.0 min on 16 vCPUs (Intel Xeon)"}, {"method": "r²SCANh", "program": "our DFT code", "values": {"magnetic order": "antiferromagnetic", "spin moment of Mn": 4.25}, "volume_above_measured_percent": -1.0, "vCPU_hours": 1.2, "longest_run": "Our DFT code, r²SCANh relaxation (6 atoms, 64 k-points, spin-polarised, 4 steps): 51 s on 16 vCPUs (Intel Xeon)"}]}, "without_a_value": [{"methods": ["r²SCAN-L in VASP"], "why": "Our set-up doesn't run it."}], "notes_on_the_results": {"notes_on_several_methods": [{"methods": ["PBE+D3", "revPBE+D3", "r²SCAN+D3", "HSE06+D3"], "note": "D3's coefficients change steeply with this crystal's size, which may have given it a false cell, energy, modulus or magnetic order."}]}}